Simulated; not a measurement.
{"formula": "Nd3Te4", "space_group": "I-43d", "property": "cell", "units": {"volume": "Å³ per atom", "a": "Å"}, "notes": ["The measured volume is a single paper's, mostly at room temperature, and other papers' can differ from it by 1 or 2%.", "A calculated cell leaves out zero-point and thermal expansion, unless its method names them.", "The starting structure is a measured one from the Crystallography Open Database, with 14 atoms in the primitive cell.", "Our PAW files hold the 4f electrons of Nd in the core, as those of a trivalent ion, so its 4f moments and levels are left out unless a method treats that shell by name.", "Each ground state has the lowest of a few collinear magnetic orders, which needn't be the real crystal's.", "A method without structure_from relaxed the crystal itself. Its time sums all of its runs on this crystal, with any search of magnetic orders. A method with structure_from starts from that ground state, whose runs its time leaves out, and so does one with relaxed_again_from, which then relaxes the crystal by its own method. Runs on elements and free atoms, which many crystals share, are mostly left out too. Machines differ, so like runs' times can differ severalfold. K-points are counted before symmetry."], "measured": [{"quantity": "volume", "value": 29.95, "conditions": "at an unlisted temperature", "source": "Inorganic Materials (USSR) 2, 1506, 1966; COD 1539507"}, {"quantity": "a", "value": 9.43, "conditions": "at an unlisted temperature", "source": "Inorganic Materials (USSR) 2, 1506, 1966; COD 1539507"}], "calculated": {"the local density approximation": [{"method": "LDA", "program": "our DFT code", "values": {"volume": 28.74, "a": 9.301}, "minus_measured": {"volume": -1.21, "a": -0.129}, "volume_above_measured_percent": -4.1, "magnetic_order": "none", "vCPU_hours": 0.26, "longest_run": "Our DFT code, LDA relaxation (14 atoms, 5×5×5 k-mesh, 4 steps): 85 s on 4 vCPUs (Intel Xeon)"}], "GGAs": [{"method": "AM05", "program": "VASP 6.6.1", "values": {"volume": 29.59, "a": 9.393}, "minus_measured": {"volume": -0.36, "a": -0.037}, "volume_above_measured_percent": -1.2, "magnetic_order": "none"}, {"method": "BLYP", "program": "our DFT code", "values": {"volume": 33.49, "a": 9.788}, "minus_measured": {"volume": 3.54, "a": 0.358}, "volume_above_measured_percent": 11.8, "magnetic_order": "none", "vCPU_hours": 1.6, "longest_run": "Our DFT code, BLYP relaxation (14 atoms, 5×5×5 k-mesh, 6 steps): 2.5 min on 4 vCPUs (Intel Xeon)"}, {"method": "PBE", "program": "VASP 6.6.1", "values": {"volume": 31.11, "a": 9.551}, "minus_measured": {"volume": 1.16, "a": 0.121}, "volume_above_measured_percent": 3.9, "magnetic_order": "none"}, {"method": "PBE", "program": "our DFT code", "values": {"volume": 31.04, "a": 9.544}, "minus_measured": {"volume": 1.09, "a": 0.114}, "volume_above_measured_percent": 3.7, "magnetic_order": "none", "vCPU_hours": 1.6, "longest_run": "Our DFT code, PBE single point (28 atoms, 64 k-points, spin-polarised, light settings): 3.1 min on 16 vCPUs (Intel Xeon)"}, {"method": "PBEsol", "program": "our DFT code", "values": {"volume": 29.51, "a": 9.384}, "minus_measured": {"volume": -0.44, "a": -0.046}, "volume_above_measured_percent": -1.5, "magnetic_order": "none", "vCPU_hours": 1.1, "longest_run": "Our DFT code, PBEsol relaxation (14 atoms, 5×5×5 k-mesh, 4 steps): 99 s on 4 vCPUs (Intel Xeon)"}, {"method": "PBEsol", "program": "VASP 6.6.1", "values": {"volume": 29.52, "a": 9.385}, "minus_measured": {"volume": -0.43, "a": -0.045}, "volume_above_measured_percent": -1.4, "magnetic_order": "none"}, {"method": "revPBE", "program": "our DFT code", "values": {"volume": 31.77, "a": 9.618}, "minus_measured": {"volume": 1.82, "a": 0.188}, "volume_above_measured_percent": 6.1, "magnetic_order": "none", "vCPU_hours": 1.3, "longest_run": "Our DFT code, revPBE relaxation (14 atoms, 5×5×5 k-mesh, 5 steps): 2.0 min on 4 vCPUs (Intel Xeon)"}, {"method": "RPBE", "program": "our DFT code", "values": {"volume": 32.06, "a": 9.647}, "minus_measured": {"volume": 2.11, "a": 0.217}, "volume_above_measured_percent": 7.1, "magnetic_order": "none", "vCPU_hours": 2.0, "longest_run": "Our DFT code, RPBE single point (28 atoms, 54 k-points, spin-polarised, light settings): 2.4 min on 16 vCPUs (Intel Xeon)"}], "GGAs with dispersion forces": [{"method": "BEEF-vdW", "program": "VASP 6.6.1", "values": {"volume": 31.59, "a": 9.6}, "minus_measured": {"volume": 1.64, "a": 0.17}, "volume_above_measured_percent": 5.5, "magnetic_order": "none"}, {"method": "optB86b-vdW", "program": "VASP 6.6.1", "values": {"volume": 30.37, "a": 9.474}, "minus_measured": {"volume": 0.42, "a": 0.044}, "volume_above_measured_percent": 1.4, "magnetic_order": "none"}, {"method": "optB88-vdW", "program": "VASP 6.6.1", "values": {"volume": 31.09, "a": 9.548}, "minus_measured": {"volume": 1.14, "a": 0.118}, "volume_above_measured_percent": 3.8, "magnetic_order": "none"}, {"method": "PBE+D3", "program": "our DFT code", "values": {"volume": 29.75, "a": 9.409}, "minus_measured": {"volume": -0.2, "a": -0.021}, "volume_above_measured_percent": -0.7, "magnetic_order": "none", "vCPU_hours": 2.3, "longest_run": "Our DFT code, PBE+D3 single point (28 atoms, 64 k-points, spin-polarised, light settings): 3.0 min on 16 vCPUs (Intel Xeon)"}, {"method": "rev-vdW-DF2", "program": "VASP 6.6.1", "values": {"volume": 30.42, "a": 9.48}, "minus_measured": {"volume": 0.47, "a": 0.05}, "volume_above_measured_percent": 1.6, "magnetic_order": "none"}, {"method": "revPBE+D3", "program": "our DFT code", "values": {"volume": 29.3, "a": 9.361}, "minus_measured": {"volume": -0.65, "a": -0.069}, "volume_above_measured_percent": -2.2, "magnetic_order": "none", "vCPU_hours": 1.4, "longest_run": "Our DFT code, revPBE+D3 relaxation (14 atoms, 5×5×5 k-mesh, 5 steps): 2.0 min on 4 vCPUs (Intel Xeon)"}, {"method": "rVV10", "program": "VASP 6.6.1", "values": {"volume": 32.07, "a": 9.648}, "minus_measured": {"volume": 2.12, "a": 0.218}, "volume_above_measured_percent": 7.1, "magnetic_order": "none"}, {"method": "vdW-DF-cx", "program": "VASP 6.6.1", "values": {"volume": 29.84, "a": 9.418}, "minus_measured": {"volume": -0.11, "a": -0.012}, "volume_above_measured_percent": -0.4, "magnetic_order": "none"}, {"method": "vdW-DF2", "program": "VASP 6.6.1", "values": {"volume": 34.56, "a": 9.891}, "minus_measured": {"volume": 4.61, "a": 0.461}, "volume_above_measured_percent": 15.4, "magnetic_order": "none"}, {"method": "vdW-DF3-opt2", "program": "VASP 6.6.1", "values": {"volume": 30.25, "a": 9.461}, "minus_measured": {"volume": 0.3, "a": 0.031}, "volume_above_measured_percent": 1.0, "magnetic_order": "none"}], "meta-GGAs": [{"method": "LAK", "program": "VASP 6.6.1", "values": {"volume": 32.91, "a": 9.731}, "minus_measured": {"volume": 2.96, "a": 0.301}, "volume_above_measured_percent": 9.9, "magnetic_order": "none"}, {"method": "MS2", "program": "VASP 6.6.1", "values": {"volume": 29.83, "a": 9.417}, "minus_measured": {"volume": -0.12, "a": -0.013}, "volume_above_measured_percent": -0.4, "magnetic_order": "none"}, {"method": "revTPSS", "program": "VASP 6.6.1", "values": {"volume": 30.25, "a": 9.461}, "minus_measured": {"volume": 0.3, "a": 0.031}, "volume_above_measured_percent": 1.0, "magnetic_order": "none"}, {"method": "r²SCAN", "program": "our DFT code", "values": {"volume": 31.18, "a": 9.558}, "minus_measured": {"volume": 1.23, "a": 0.128}, "volume_above_measured_percent": 4.1, "magnetic_order": "none"}, {"method": "r²SCAN", "program": "VASP 6.6.1", "values": {"volume": 31.25, "a": 9.565}, "minus_measured": {"volume": 1.3, "a": 0.135}, "volume_above_measured_percent": 4.3, "magnetic_order": "none"}, {"method": "r²SCAN+D3", "program": "our DFT code", "values": {"volume": 30.55, "a": 9.493}, "minus_measured": {"volume": 0.6, "a": 0.063}, "volume_above_measured_percent": 2.0, "magnetic_order": "none", "vCPU_hours": 0.79, "longest_run": "Our DFT code, r²SCAN+D3 single point (28 atoms, 64 k-points, spin-polarised, light settings): 47 s on 16 vCPUs (AMD EPYC)"}, {"method": "r²SCAN+D4", "program": "our DFT code", "values": {"volume": 30.82, "a": 9.52}, "minus_measured": {"volume": 0.87, "a": 0.09}, "volume_above_measured_percent": 2.9, "magnetic_order": "none", "vCPU_hours": 0.83, "longest_run": "Our DFT code, r²SCAN+D4 single point (28 atoms, 64 k-points, spin-polarised, light settings): 55 s on 16 vCPUs (Intel Xeon)"}, {"method": "r²SCAN+rVV10", "program": "our DFT code", "values": {"volume": 30.63, "a": 9.501}, "minus_measured": {"volume": 0.68, "a": 0.071}, "volume_above_measured_percent": 2.3, "magnetic_order": "none"}, {"method": "r²SCAN-L", "program": "VASP 6.6.1", "values": {"volume": 31.2, "a": 9.559}, "minus_measured": {"volume": 1.25, "a": 0.129}, "volume_above_measured_percent": 4.2, "magnetic_order": "none"}, {"method": "SCAN", "program": "VASP 6.6.1", "values": {"volume": 30.85, "a": 9.524}, "minus_measured": {"volume": 0.9, "a": 0.094}, "volume_above_measured_percent": 3.0, "magnetic_order": "none"}], "hybrid functionals": [{"method": "B3LYP", "program": "our DFT code", "values": {"volume": 38.57}, "minus_measured": {"volume": 8.62}, "volume_above_measured_percent": 28.8, "magnetic_order": "none", "vCPU_hours": 117, "longest_run": "Our DFT code, B3LYP relaxation (28 atoms, 4 k-points, spin-polarised, 26 steps): 3.3 h on 16 vCPUs (AMD EPYC)", "notes_on_the_results": {"notes": ["Its relaxed structure has space group Imma, to within 0.1 Å."]}}, {"method": "HSE06", "program": "our DFT code", "values": {"volume": 30.78}, "minus_measured": {"volume": 0.83}, "volume_above_measured_percent": 2.8, "magnetic_order": "none", "vCPU_hours": 56, "longest_run": "Our DFT code, HSE06 relaxation (28 atoms, 4 k-points, spin-polarised, 7 steps): 89 min on 16 vCPUs (Intel Xeon)", "notes_on_the_results": {"notes": ["Its relaxed structure has space group I-42d, to within 0.1 Å."]}}, {"method": "HSE06+D3", "program": "our DFT code", "values": {"volume": 28.84, "a": 9.312}, "minus_measured": {"volume": -1.11, "a": -0.118}, "volume_above_measured_percent": -3.7, "magnetic_order": "none", "vCPU_hours": 13, "longest_run": "Our DFT code, r²SCAN+U single point (28 atoms, 64 k-points, spin-polarised, light settings): 13 min on 16 vCPUs (AMD EPYC)"}, {"method": "HSEsol", "program": "our DFT code", "values": {"volume": 29.65, "a": 9.399}, "minus_measured": {"volume": -0.3, "a": -0.031}, "volume_above_measured_percent": -1.0, "magnetic_order": "none", "vCPU_hours": 51, "longest_run": "Our DFT code, HSEsol relaxation (28 atoms, 4 k-points, spin-polarised, 8 steps): 60 min on 16 vCPUs (Intel Xeon)"}, {"method": "PBE0", "program": "our DFT code", "values": {"volume": 30.82}, "minus_measured": {"volume": 0.87}, "volume_above_measured_percent": 2.9, "magnetic_order": "ferromagnetic, too faint to trust", "vCPU_hours": 41, "longest_run": "Our DFT code, PBE0 relaxation (28 atoms, 4 k-points, spin-polarised, 9 steps): 57 min on 16 vCPUs (Intel Xeon)", "notes_on_the_results": {"notes": ["Its relaxed structure has space group I-42d, to within 0.1 Å."]}}, {"method": "r²SCAN0", "program": "our DFT code", "values": {"volume": 30.86, "a": 9.524}, "minus_measured": {"volume": 0.91, "a": 0.094}, "volume_above_measured_percent": 3.0, "magnetic_order": "ferromagnetic, too faint to trust", "vCPU_hours": 17, "longest_run": "Our DFT code, r²SCAN0 relaxation (28 atoms, 4 k-points, spin-polarised, 4 steps): 12 min on 16 vCPUs (AMD EPYC)"}, {"method": "r²SCANh", "program": "our DFT code", "values": {"volume": 31.06, "a": 9.545}, "minus_measured": {"volume": 1.11, "a": 0.115}, "volume_above_measured_percent": 3.7, "magnetic_order": "ferromagnetic, too faint to trust", "vCPU_hours": 26, "longest_run": "Our DFT code, r²SCANh single point (28 atoms, 4 k-points, spin-polarised): 18 min on 32 vCPUs (Intel Xeon)"}]}, "without_a_value": [{"methods": ["HSE06 in VASP"], "why": "Our set-up doesn't run it."}, {"methods": ["r²SCAN in ABINIT"], "why": "Our set-up doesn't run it."}, {"methods": ["OFR2 in VASP"], "why": "Our set-up doesn't run it."}]}